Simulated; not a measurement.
{"formula": "Ir", "space_group": "Fm-3m", "property": "Sommerfeld coefficient", "units": {"Sommerfeld coefficient": "mJ/(mol K²)"}, "notes": ["A measured coefficient includes the enhancement of the electrons' mass by phonons and by spin fluctuations.", "The measured volume is a single paper's, mostly at room temperature, and other papers' can differ from it by 1 or 2%.", "A value from a ground state's bands leaves out spin–orbit coupling.", "The starting structure is a measured one from the Crystallography Open Database, with 1 atom in the primitive cell.", "A method without structure_from relaxed the crystal itself. Its time sums all of its runs on this crystal, with any search of magnetic orders. A method with structure_from starts from that ground state, whose runs its time leaves out, and so does one with relaxed_again_from, which then relaxes the crystal by its own method. Runs on elements and free atoms, which many crystals share, are mostly left out too. Machines differ, so like runs' times can differ severalfold. K-points are counted before symmetry."], "measured": [{"quantity": "Sommerfeld coefficient", "value": 3.14, "conditions": "from 1.2 to 20 K, from the heat capacity", "source": "quoted by Furukawa et al., Journal of Physical and Chemical Reference Data, 1974"}], "calculated": {"the local density approximation": [{"method": "LDA's bands alone, averaged over about 0.1 eV", "program": "our DFT code", "values": {"Sommerfeld coefficient": 2.07}, "minus_measured": {"Sommerfeld coefficient": -1.07}, "volume_above_measured_percent": -2.2, "magnetic_order": "none", "vCPU_hours": 0.026, "longest_run": "Our DFT code, LDA single point (2 atoms, 2,048 k-points, spin-polarised, light settings): 8 s on 4 vCPUs (Intel Xeon)"}], "GGAs": [{"method": "AM05's bands alone, averaged over about 0.1 eV", "program": "VASP 6.6.1", "values": {"Sommerfeld coefficient": 2.15}, "minus_measured": {"Sommerfeld coefficient": -0.99}, "volume_above_measured_percent": -1.5, "magnetic_order": "none"}, {"method": "BLYP's bands alone, averaged over about 0.1 eV", "program": "our DFT code", "values": {"Sommerfeld coefficient": 2.38}, "minus_measured": {"Sommerfeld coefficient": -0.76}, "volume_above_measured_percent": 7.8, "magnetic_order": "none", "vCPU_hours": 0.032, "longest_run": "Our DFT code, BLYP relaxation (1 atom, 18×18×18 k-mesh, 6 steps): 8 s on 4 vCPUs (Intel Xeon)"}, {"method": "PBE's bands alone, averaged over about 0.1 eV", "program": "our DFT code", "values": {"Sommerfeld coefficient": 2.24}, "minus_measured": {"Sommerfeld coefficient": -0.9}, "volume_above_measured_percent": 2.5, "magnetic_order": "none", "vCPU_hours": 0.03, "longest_run": "Our DFT code, PBE relaxation (1 atom, 18×18×18 k-mesh, 5 steps): 6 s on 4 vCPUs (Intel Xeon)"}, {"method": "PBEsol's bands alone, averaged over about 0.1 eV", "program": "our DFT code", "values": {"Sommerfeld coefficient": 2.11}, "minus_measured": {"Sommerfeld coefficient": -1.03}, "volume_above_measured_percent": -0.7, "magnetic_order": "none", "vCPU_hours": 0.024, "longest_run": "Our DFT code, PBEsol single point (2 atoms, 2,048 k-points, spin-polarised, light settings): 5 s on 4 vCPUs (Intel Xeon)"}, {"method": "revPBE's bands alone, averaged over about 0.1 eV", "program": "our DFT code", "values": {"Sommerfeld coefficient": 2.27}, "minus_measured": {"Sommerfeld coefficient": -0.87}, "volume_above_measured_percent": 3.4, "magnetic_order": "none", "vCPU_hours": 0.03, "longest_run": "Our DFT code, revPBE relaxation (1 atom, 18×18×18 k-mesh, 5 steps): 8 s on 4 vCPUs (Intel Xeon)"}, {"method": "RPBE's bands alone, averaged over about 0.1 eV", "program": "our DFT code", "values": {"Sommerfeld coefficient": 2.28}, "minus_measured": {"Sommerfeld coefficient": -0.86}, "volume_above_measured_percent": 3.7, "magnetic_order": "none", "vCPU_hours": 0.029, "longest_run": "Our DFT code, RPBE relaxation (1 atom, 24×24×24 k-mesh, 4 steps): 9 s on 4 vCPUs (Intel Xeon)"}], "GGAs with dispersion forces": [{"method": "BEEF-vdW's bands alone, averaged over about 0.1 eV", "program": "VASP 6.6.1", "values": {"Sommerfeld coefficient": 2.35}, "minus_measured": {"Sommerfeld coefficient": -0.79}, "volume_above_measured_percent": 3.5, "magnetic_order": "none"}, {"method": "optB86b-vdW's bands alone, averaged over about 0.1 eV", "program": "VASP 6.6.1", "values": {"Sommerfeld coefficient": 2.24}, "minus_measured": {"Sommerfeld coefficient": -0.9}, "volume_above_measured_percent": 1.1, "magnetic_order": "none"}, {"method": "optB88-vdW's bands alone, averaged over about 0.1 eV", "program": "VASP 6.6.1", "values": {"Sommerfeld coefficient": 2.33}, "minus_measured": {"Sommerfeld coefficient": -0.81}, "volume_above_measured_percent": 3.2, "magnetic_order": "none"}, {"method": "PBE+D3's bands alone, averaged over about 0.1 eV", "program": "our DFT code", "values": {"Sommerfeld coefficient": 2.15}, "minus_measured": {"Sommerfeld coefficient": -0.99}, "volume_above_measured_percent": 0.1, "magnetic_order": "none", "vCPU_hours": 0.027, "longest_run": "Our DFT code, PBE+D3 relaxation (1 atom, 18×18×18 k-mesh, 5 steps): 7 s on 4 vCPUs (Intel Xeon)"}, {"method": "rev-vdW-DF2's bands alone, averaged over about 0.1 eV", "program": "VASP 6.6.1", "values": {"Sommerfeld coefficient": 2.25}, "minus_measured": {"Sommerfeld coefficient": -0.89}, "volume_above_measured_percent": 1.3, "magnetic_order": "none"}, {"method": "revPBE+D3's bands alone, averaged over about 0.1 eV", "program": "our DFT code", "values": {"Sommerfeld coefficient": 2.1}, "minus_measured": {"Sommerfeld coefficient": -1.04}, "volume_above_measured_percent": -1.1, "magnetic_order": "none", "vCPU_hours": 0.037, "longest_run": "Our DFT code, revPBE+D3 relaxation (1 atom, 18×18×18 k-mesh, 6 steps): 9 s on 4 vCPUs (Intel Xeon)"}, {"method": "rVV10's bands alone, averaged over about 0.1 eV", "program": "VASP 6.6.1", "values": {"Sommerfeld coefficient": 2.4}, "minus_measured": {"Sommerfeld coefficient": -0.74}, "volume_above_measured_percent": 6.0, "magnetic_order": "none"}, {"method": "vdW-DF-cx's bands alone, averaged over about 0.1 eV", "program": "VASP 6.6.1", "values": {"Sommerfeld coefficient": 2.19}, "minus_measured": {"Sommerfeld coefficient": -0.95}, "volume_above_measured_percent": -0.1, "magnetic_order": "none"}, {"method": "vdW-DF2's bands alone, averaged over about 0.1 eV", "program": "VASP 6.6.1", "values": {"Sommerfeld coefficient": 2.65}, "minus_measured": {"Sommerfeld coefficient": -0.49}, "volume_above_measured_percent": 11.7, "magnetic_order": "none"}, {"method": "vdW-DF3-opt2's bands alone, averaged over about 0.1 eV", "program": "VASP 6.6.1", "values": {"Sommerfeld coefficient": 2.24}, "minus_measured": {"Sommerfeld coefficient": -0.9}, "volume_above_measured_percent": 1.1, "magnetic_order": "none"}], "meta-GGAs": [{"method": "LAK's bands alone, averaged over about 0.1 eV", "program": "VASP 6.6.1", "values": {"Sommerfeld coefficient": 2.08}, "minus_measured": {"Sommerfeld coefficient": -1.06}, "volume_above_measured_percent": 2.8, "magnetic_order": "none"}, {"method": "MS2's bands alone, averaged over about 0.1 eV", "program": "VASP 6.6.1", "values": {"Sommerfeld coefficient": 2.06}, "minus_measured": {"Sommerfeld coefficient": -1.08}, "volume_above_measured_percent": -1.5, "magnetic_order": "none"}, {"method": "OFR2's bands alone, averaged over about 0.1 eV", "program": "VASP 6.6.1", "values": {"Sommerfeld coefficient": 2.17}, "minus_measured": {"Sommerfeld coefficient": -0.97}, "volume_above_measured_percent": -0.4, "magnetic_order": "none"}, {"method": "revTPSS's bands alone, averaged over about 0.1 eV", "program": "VASP 6.6.1", "values": {"Sommerfeld coefficient": 2.13}, "minus_measured": {"Sommerfeld coefficient": -1.01}, "volume_above_measured_percent": -1.0, "magnetic_order": "none"}, {"method": "r²SCAN's bands alone, averaged over about 0.1 eV", "program": "our DFT code", "values": {"Sommerfeld coefficient": 2.06}, "minus_measured": {"Sommerfeld coefficient": -1.08}, "volume_above_measured_percent": 0.4, "magnetic_order": "none", "vCPU_hours": 0.038, "longest_run": "Our DFT code, r²SCAN single point (2 atoms, 2,048 k-points, spin-polarised, light settings): 9 s on 4 vCPUs (AMD EPYC)"}, {"method": "r²SCAN's bands alone, averaged over about 0.1 eV", "program": "VASP 6.6.1", "values": {"Sommerfeld coefficient": 2.08}, "minus_measured": {"Sommerfeld coefficient": -1.06}, "volume_above_measured_percent": 0.3, "magnetic_order": "none"}, {"method": "r²SCAN+D3's bands alone, averaged over about 0.1 eV", "program": "our DFT code", "values": {"Sommerfeld coefficient": 2.02}, "minus_measured": {"Sommerfeld coefficient": -1.12}, "volume_above_measured_percent": -0.6, "magnetic_order": "none", "vCPU_hours": 0.04, "longest_run": "Our DFT code, r²SCAN+D3 single point (2 atoms, 2,048 k-points, spin-polarised, light settings): 10 s on 4 vCPUs (AMD EPYC)"}, {"method": "r²SCAN+D4's bands alone, averaged over about 0.1 eV", "program": "our DFT code", "values": {"Sommerfeld coefficient": 2.03}, "minus_measured": {"Sommerfeld coefficient": -1.11}, "volume_above_measured_percent": -0.3, "magnetic_order": "none", "vCPU_hours": 0.053, "longest_run": "Our DFT code, r²SCAN+D4 relaxation (1 atom, 24×24×24 k-mesh, 4 steps): 13 s on 4 vCPUs (Intel Xeon)"}, {"method": "r²SCAN+rVV10's bands alone, averaged over about 0.1 eV", "program": "our DFT code", "values": {"Sommerfeld coefficient": 2.03}, "minus_measured": {"Sommerfeld coefficient": -1.11}, "volume_above_measured_percent": -0.4, "magnetic_order": "none", "vCPU_hours": 0.04, "longest_run": "Our DFT code, r²SCAN+rVV10 single point (2 atoms, 2,048 k-points, spin-polarised, light settings): 7 s on 4 vCPUs (AMD EPYC)"}, {"method": "SCAN's bands alone, averaged over about 0.1 eV", "program": "VASP 6.6.1", "values": {"Sommerfeld coefficient": 1.84}, "minus_measured": {"Sommerfeld coefficient": -1.3}, "volume_above_measured_percent": -2.0, "magnetic_order": "none"}]}}